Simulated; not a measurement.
{"formula": "PtS2", "space_group": "P-3m1", "property": "cell", "units": {"volume": "Å³ per atom", "a": "Å", "c": "Å"}, "notes": ["The measured volume is a single paper's, mostly at room temperature, and other papers' can differ from it by 1 or 2%.", "A calculated cell leaves out zero-point and thermal expansion, unless its method names them.", "The starting structure is a measured one from the Crystallography Open Database, with 3 atoms in the primitive cell.", "A method without structure_from relaxed the crystal itself. Its time sums all of its runs on this crystal, with any search of magnetic orders. A method with structure_from starts from that ground state, whose runs its time leaves out, and so does one with relaxed_again_from, which then relaxes the crystal by its own method. Runs on elements and free atoms, which many crystals share, are mostly left out too. Machines differ, so like runs' times can differ severalfold. K-points are counted before symmetry."], "caution": "Some of these results are doubtful; see the notes after them.", "measured": [{"quantity": "volume", "value": 18.13, "conditions": "at an unlisted temperature", "source": "Zeitschrift für Physikalische Chemie, Abteilung B: Chemie der Elementarprozesse, Aufbau der Materie 2, 349, 1929; COD 1541044", "remark": "Cells that old were often given in kX units, and so may be 0.2% too short."}, {"quantity": "a", "value": 3.537, "conditions": "at an unlisted temperature", "source": "Zeitschrift für Physikalische Chemie, Abteilung B: Chemie der Elementarprozesse, Aufbau der Materie 2, 349, 1929; COD 1541044"}, {"quantity": "c", "value": 5.019, "conditions": "at an unlisted temperature", "source": "Zeitschrift für Physikalische Chemie, Abteilung B: Chemie der Elementarprozesse, Aufbau der Materie 2, 349, 1929; COD 1541044"}], "calculated": {"learned potentials": [{"method": "MACE-MPA-0 (a learned potential that was trained on PBE), at its own relaxed structure and not DFT's", "program": "UPET 0.3.1; MACE 0.3.16; ASE 3.30", "calculation": "a look by learned potentials", "notes": ["If its parts are held together only weakly, the volume can be far off, since the energy then changes little with the gaps between them and no potential has dispersion."], "caution": "Some of these results are doubtful; see the notes after them.", "values": {"volume": 20.71}, "minus_measured": {"volume": 2.58}, "vCPU_hours": 0.36, "longest_run": "The learned potentials MACE-MPA-0, PET-MAD, PET-OMat and PET-OMATPES, relaxation in each (32 atoms): 1.9 min on 4 vCPUs (AMD EPYC)", "time_is_shared_with": ["PET-MAD", "PET-OMATPES"], "notes_on_the_results": {"notes": ["The two that learned r²SCAN differ by 6% in volume, so the structure above is doubtful, and the other's may be the nearer to r²SCAN's own."]}}, {"method": "PET-MAD (a learned potential that was trained on r²SCAN), at its own relaxed structure and not DFT's", "program": "UPET 0.3.1; MACE 0.3.16; ASE 3.30", "calculation": "a look by learned potentials", "notes": ["If its parts are held together only weakly, the volume can be far off, since the energy then changes little with the gaps between them and no potential has dispersion."], "caution": "Some of these results are doubtful; see the notes after them.", "values": {"volume": 19.43}, "minus_measured": {"volume": 1.3}, "vCPU_hours": 0.36, "longest_run": "The learned potentials MACE-MPA-0, PET-MAD, PET-OMat and PET-OMATPES, relaxation in each (32 atoms): 1.9 min on 4 vCPUs (AMD EPYC)", "time_is_shared_with": ["PET-OMATPES", "MACE-MPA-0"], "notes_on_the_results": {"notes": ["The two that learned r²SCAN differ by 6% in volume, so the structure above is doubtful, and the other's may be the nearer to r²SCAN's own."]}}, {"method": "PET-OMATPES (a learned potential that was trained on r²SCAN), at its own relaxed structure and not DFT's", "program": "UPET 0.3.1; MACE 0.3.16; ASE 3.30", "calculation": "a look by learned potentials", "notes": ["If its parts are held together only weakly, the volume can be far off, since the energy then changes little with the gaps between them and no potential has dispersion."], "caution": "Some of these results are doubtful; see the notes after them.", "values": {"volume": 20.53}, "minus_measured": {"volume": 2.4}, "vCPU_hours": 0.36, "longest_run": "The learned potentials MACE-MPA-0, PET-MAD, PET-OMat and PET-OMATPES, relaxation in each (32 atoms): 1.9 min on 4 vCPUs (AMD EPYC)", "time_is_shared_with": ["PET-MAD", "MACE-MPA-0"], "notes_on_the_results": {"notes": ["The two that learned r²SCAN differ by 6% in volume, so the structure above is doubtful, and the other's may be the nearer to r²SCAN's own."]}}], "the local density approximation": [{"method": "LDA", "program": "our DFT code", "values": {"volume": 16.57, "a": 3.563, "c": 4.523}, "minus_measured": {"volume": -1.56, "a": 0.026, "c": -0.496}, "volume_above_measured_percent": -8.6, "vCPU_hours": 0.26, "longest_run": "Our DFT code, LDA relaxation (3 atoms, 4,500 k-points, 7 steps): 2.2 min on 4 vCPUs (Intel Xeon)"}], "GGAs": [{"method": "BLYP", "program": "our DFT code", "caution": "Some of these results are doubtful; see the notes after them.", "values": {"volume": 41.27}, "minus_measured": {"volume": 23.14}, "volume_above_measured_percent": 127.7, "vCPU_hours": 0.2, "longest_run": "Our DFT code, BLYP relaxation, unconverged (3 atoms, 240 k-points, 31 steps): 75 s on 4 vCPUs (Intel Xeon)"}, {"method": "PBE", "program": "VASP 6.6.1", "caution": "Some of these results are doubtful; see the notes after them.", "values": {"volume": 23.96, "a": 3.576, "c": 6.492}, "minus_measured": {"volume": 5.83, "a": 0.039, "c": 1.473}, "volume_above_measured_percent": 32.2}, {"method": "PBE", "program": "our DFT code", "caution": "Some of these results are doubtful; see the notes after them.", "values": {"volume": 23.98, "a": 3.577, "c": 6.494}, "minus_measured": {"volume": 5.85, "a": 0.04, "c": 1.475}, "volume_above_measured_percent": 32.3, "vCPU_hours": 0.038, "longest_run": "Our DFT code, PBE relaxation (3 atoms, 384 k-points, 17 steps): 17 s on 4 vCPUs (AMD EPYC)"}, {"method": "PBEsol", "program": "our DFT code", "values": {"volume": 17.56, "a": 3.572, "c": 4.768}, "minus_measured": {"volume": -0.57, "a": 0.035, "c": -0.251}, "volume_above_measured_percent": -3.1, "vCPU_hours": 0.077, "longest_run": "Our DFT code, PBEsol relaxation (3 atoms, 384 k-points, 13 steps): 25 s on 4 vCPUs (Intel Xeon)"}, {"method": "PBEsol", "program": "VASP 6.6.1", "values": {"volume": 17.65, "a": 3.57, "c": 4.798}, "minus_measured": {"volume": -0.48, "a": 0.033, "c": -0.221}, "volume_above_measured_percent": -2.6}, {"method": "revPBE", "program": "our DFT code", "caution": "Some of these results are doubtful; see the notes after them.", "values": {"volume": 30.54}, "minus_measured": {"volume": 12.41}, "volume_above_measured_percent": 68.5, "vCPU_hours": 0.12, "longest_run": "Our DFT code, revPBE relaxation (3 atoms, 240 k-points, 26 steps): 77 s on 4 vCPUs (Intel Xeon)"}, {"method": "RPBE", "program": "our DFT code", "caution": "Some of these results are doubtful; see the notes after them.", "values": {"volume": 27.86, "a": 3.6, "c": 7.446}, "minus_measured": {"volume": 9.73, "a": 0.063, "c": 2.427}, "volume_above_measured_percent": 53.7, "vCPU_hours": 0.074, "longest_run": "Our DFT code, RPBE relaxation (3 atoms, 240 k-points, 21 steps): 22 s on 4 vCPUs (Intel Xeon)"}], "GGAs with dispersion forces": [{"method": "BEEF-vdW", "program": "VASP 6.6.1", "values": {"volume": 21.74, "a": 3.584, "c": 5.862}, "minus_measured": {"volume": 3.61, "a": 0.047, "c": 0.843}, "volume_above_measured_percent": 19.9}, {"method": "optB86b-vdW", "program": "VASP 6.6.1", "values": {"volume": 18.28, "a": 3.584, "c": 4.929}, "minus_measured": {"volume": 0.15, "a": 0.047, "c": -0.09}, "volume_above_measured_percent": 0.8}, {"method": "optB88-vdW", "program": "VASP 6.6.1", "values": {"volume": 18.98, "a": 3.598, "c": 5.077}, "minus_measured": {"volume": 0.85, "a": 0.061, "c": 0.058}, "volume_above_measured_percent": 4.7}, {"method": "PBE+D3", "program": "our DFT code", "values": {"volume": 17.28, "a": 3.583, "c": 4.662}, "minus_measured": {"volume": -0.85, "a": 0.046, "c": -0.357}, "volume_above_measured_percent": -4.7, "vCPU_hours": 0.08, "longest_run": "Our DFT code, PBE+D3 relaxation (3 atoms, 4,500 k-points, 5 steps): 20 s on 4 vCPUs (AMD EPYC)"}, {"method": "rev-vdW-DF2", "program": "VASP 6.6.1", "values": {"volume": 18.26, "a": 3.587, "c": 4.915}, "minus_measured": {"volume": 0.13, "a": 0.05, "c": -0.104}, "volume_above_measured_percent": 0.7}, {"method": "revPBE+D3", "program": "our DFT code", "values": {"volume": 16.39, "a": 3.573, "c": 4.447}, "minus_measured": {"volume": -1.74, "a": 0.036, "c": -0.572}, "volume_above_measured_percent": -9.6, "vCPU_hours": 0.15, "longest_run": "Our DFT code, revPBE+D3 relaxation (3 atoms, 4,500 k-points, 6 steps): 40 s on 4 vCPUs (Intel Xeon)"}, {"method": "rVV10", "program": "VASP 6.6.1", "values": {"volume": 19.06, "a": 3.629, "c": 5.013}, "minus_measured": {"volume": 0.93, "a": 0.092, "c": -0.006}, "volume_above_measured_percent": 5.2}, {"method": "vdW-DF-cx", "program": "VASP 6.6.1", "values": {"volume": 17.56, "a": 3.578, "c": 4.751}, "minus_measured": {"volume": -0.57, "a": 0.041, "c": -0.268}, "volume_above_measured_percent": -3.1}, {"method": "vdW-DF2", "program": "VASP 6.6.1", "values": {"volume": 21.38, "a": 3.677, "c": 5.478}, "minus_measured": {"volume": 3.25, "a": 0.14, "c": 0.459}, "volume_above_measured_percent": 18.0}, {"method": "vdW-DF3-opt2", "program": "VASP 6.6.1", "values": {"volume": 18.01, "a": 3.587, "c": 4.848}, "minus_measured": {"volume": -0.12, "a": 0.05, "c": -0.171}, "volume_above_measured_percent": -0.7}], "meta-GGAs": [{"method": "LAK", "program": "VASP 6.6.1", "values": {"volume": 20.77, "a": 3.581, "c": 5.613}, "minus_measured": {"volume": 2.64, "a": 0.044, "c": 0.594}, "volume_above_measured_percent": 14.6}, {"method": "MS2", "program": "VASP 6.6.1", "values": {"volume": 21.3, "a": 3.53, "c": 5.921}, "minus_measured": {"volume": 3.17, "a": -0.007, "c": 0.902}, "volume_above_measured_percent": 17.5}, {"method": "OFR2", "program": "VASP 6.6.1", "values": {"volume": 19.24, "a": 3.55, "c": 5.289}, "minus_measured": {"volume": 1.11, "a": 0.013, "c": 0.27}, "volume_above_measured_percent": 6.2}, {"method": "revTPSS", "program": "VASP 6.6.1", "caution": "Some of these results are doubtful; see the notes after them.", "values": {"volume": 25.24, "a": 3.535, "c": 6.997}, "minus_measured": {"volume": 7.11, "a": -0.002, "c": 1.978}, "volume_above_measured_percent": 39.3}, {"method": "r²SCAN", "program": "our DFT code", "values": {"volume": 20.41, "a": 3.548, "c": 5.617}, "minus_measured": {"volume": 2.28, "a": 0.011, "c": 0.598}, "volume_above_measured_percent": 12.6, "vCPU_hours": 0.077, "longest_run": "Our DFT code, r²SCAN relaxation (3 atoms, 756 k-points, 5 steps): 24 s on 4 vCPUs (Intel Xeon)"}, {"method": "r²SCAN", "program": "VASP 6.6.1", "values": {"volume": 20.37, "a": 3.547, "c": 5.61}, "minus_measured": {"volume": 2.24, "a": 0.01, "c": 0.591}, "volume_above_measured_percent": 12.4}, {"method": "r²SCAN", "program": "ABINIT 10.8.3", "values": {"volume": 20.4, "a": 3.553, "c": 5.598}, "minus_measured": {"volume": 2.27, "a": 0.016, "c": 0.579}, "volume_above_measured_percent": 12.5}, {"method": "r²SCAN+D3", "program": "our DFT code", "values": {"volume": 18.53, "a": 3.552, "c": 5.088}, "minus_measured": {"volume": 0.4, "a": 0.015, "c": 0.069}, "volume_above_measured_percent": 2.2, "vCPU_hours": 0.13, "longest_run": "Our DFT code, r²SCAN+D3 relaxation (3 atoms, 240 k-points, 10 steps): 29 s on 4 vCPUs (Intel Xeon)"}, {"method": "r²SCAN+D4", "program": "our DFT code", "values": {"volume": 18.93, "a": 3.551, "c": 5.202}, "minus_measured": {"volume": 0.8, "a": 0.014, "c": 0.183}, "volume_above_measured_percent": 4.5, "vCPU_hours": 0.08, "longest_run": "Our DFT code, r²SCAN+D4 relaxation (3 atoms, 240 k-points, 10 steps): 32 s on 4 vCPUs (Intel Xeon)"}, {"method": "r²SCAN+rVV10", "program": "our DFT code", "values": {"volume": 18.68, "a": 3.552, "c": 5.127}, "minus_measured": {"volume": 0.55, "a": 0.015, "c": 0.108}, "volume_above_measured_percent": 3.0, "vCPU_hours": 0.17, "longest_run": "Our DFT code, r²SCAN+rVV10 relaxation (3 atoms, 240 k-points, 10 steps): 56 s on 4 vCPUs (Intel Xeon)"}, {"method": "r²SCAN-L", "program": "VASP 6.6.1", "values": {"volume": 20.42, "a": 3.564, "c": 5.57}, "minus_measured": {"volume": 2.29, "a": 0.027, "c": 0.551}, "volume_above_measured_percent": 12.7}, {"method": "SCAN", "program": "VASP 6.6.1", "values": {"volume": 19.95, "a": 3.529, "c": 5.549}, "minus_measured": {"volume": 1.82, "a": -0.008, "c": 0.53}, "volume_above_measured_percent": 10.1}], "hybrid functionals": [{"method": "B3LYP", "program": "our DFT code", "caution": "Some of these results are doubtful; see the notes after them.", "values": {"volume": 34.76}, "minus_measured": {"volume": 16.63}, "volume_above_measured_percent": 91.8, "vCPU_hours": 2.4, "longest_run": "Our DFT code, B3LYP relaxation (3 atoms, 108 k-points, 28 steps): 8.2 min on 16 vCPUs (Intel Xeon)"}, {"method": "HSE06", "program": "our DFT code", "caution": "Some of these results are doubtful; see the notes after them.", "values": {"volume": 23.22, "a": 3.527, "c": 6.468}, "minus_measured": {"volume": 5.09, "a": -0.01, "c": 1.449}, "volume_above_measured_percent": 28.1, "vCPU_hours": 0.76, "longest_run": "Our DFT code, HSE06 relaxation (3 atoms, 108 k-points, 10 steps): 55 s on 16 vCPUs (Intel Xeon)"}, {"method": "HSE06", "program": "VASP 6.6.1", "caution": "Some of these results are doubtful; see the notes after them.", "values": {"volume": 22.88, "a": 3.528, "c": 6.37}, "minus_measured": {"volume": 4.75, "a": -0.009, "c": 1.351}, "volume_above_measured_percent": 26.2}, {"method": "HSE06+D3", "program": "our DFT code", "values": {"volume": 17.05, "a": 3.531, "c": 4.738}, "minus_measured": {"volume": -1.08, "a": -0.006, "c": -0.281}, "volume_above_measured_percent": -5.9, "vCPU_hours": 0.97, "longest_run": "Our DFT code, r²SCAN+rVV10 relaxation (3 atoms, 240 k-points, 10 steps): 56 s on 4 vCPUs (Intel Xeon)"}, {"method": "HSEsol", "program": "our DFT code", "values": {"volume": 19.75, "a": 3.511, "c": 5.551}, "minus_measured": {"volume": 1.62, "a": -0.026, "c": 0.532}, "volume_above_measured_percent": 9.0, "vCPU_hours": 0.61, "longest_run": "Our DFT code, HSEsol relaxation (3 atoms, 108 k-points, 7 steps): 81 s on 16 vCPUs (Intel Xeon)"}, {"method": "PBE0", "program": "our DFT code", "caution": "Some of these results are doubtful; see the notes after them.", "values": {"volume": 23.31, "a": 3.525, "c": 6.496}, "minus_measured": {"volume": 5.18, "a": -0.012, "c": 1.477}, "volume_above_measured_percent": 28.6, "vCPU_hours": 0.4, "longest_run": "Our DFT code, PBE0 relaxation (3 atoms, 108 k-points, 10 steps): 50 s on 16 vCPUs (Intel Xeon)"}, {"method": "r²SCAN0", "program": "our DFT code", "values": {"volume": 20.7, "a": 3.511, "c": 5.818}, "minus_measured": {"volume": 2.57, "a": -0.026, "c": 0.799}, "volume_above_measured_percent": 14.2, "vCPU_hours": 1.1, "longest_run": "Our DFT code, r²SCAN0 relaxation (3 atoms, 108 k-points, 7 steps): 90 s on 16 vCPUs (Intel Xeon)"}, {"method": "r²SCANh", "program": "our DFT code", "values": {"volume": 20.63, "a": 3.532, "c": 5.73}, "minus_measured": {"volume": 2.5, "a": -0.005, "c": 0.711}, "volume_above_measured_percent": 13.8, "vCPU_hours": 0.97, "longest_run": "Our DFT code, r²SCANh relaxation (3 atoms, 108 k-points, 7 steps): 1.7 min on 16 vCPUs (Intel Xeon)"}]}, "without_a_value": [{"methods": ["AM05 in VASP"], "why": "It gave no result. The electrons did not reach self-consistency."}], "notes_on_the_results": {"notes_on_several_methods": [{"methods": ["BLYP", "PBE", "revPBE", "RPBE", "revTPSS", "B3LYP", "HSE06", "PBE0"], "note": "Its relaxation moved far from the starting structure, so its bonding may differ from the real crystal's."}, {"methods": ["BLYP", "PBE", "revPBE", "RPBE", "revTPSS", "B3LYP", "HSE06", "PBE0"], "note": "Its layers, chains or molecules are all but unbound in this functional, so its volume probably depends on where the relaxation stopped."}]}}